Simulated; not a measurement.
{"formula": "GdIr2", "space_group": "Fd-3m", "property": "cell", "units": {"volume": "Å³ per atom", "a": "Å"}, "notes": ["The measured volume is a single paper's, mostly at room temperature, and other papers' can differ from it by 1 or 2%.", "A calculated cell leaves out zero-point and thermal expansion, unless its method names them.", "The starting structure is a measured one from the Crystallography Open Database, with 6 atoms in the primitive cell.", "Each ground state has the lowest of a few collinear magnetic orders, which needn't be the real crystal's.", "A method without structure_from relaxed the crystal itself. Its time sums all of its runs on this crystal, with any search of magnetic orders. A method with structure_from starts from that ground state, whose runs its time leaves out, and so does one with relaxed_again_from, which then relaxes the crystal by its own method. Runs on elements and free atoms, which many crystals share, are mostly left out too. Machines differ, so like runs' times can differ severalfold. K-points are counted before symmetry."], "measured": [{"quantity": "volume", "value": 17.93, "conditions": "at an unlisted temperature", "source": "Compton and Matthias, Acta Crystallographica 12, 651, 1959; COD 2310173"}, {"quantity": "a", "value": 7.55, "conditions": "at an unlisted temperature", "source": "Compton and Matthias, Acta Crystallographica 12, 651, 1959; COD 2310173"}], "calculated": {"learned potentials": [{"method": "MACE-MPA-0 (a learned potential that was trained on PBE), at its own relaxed structure and not DFT's", "program": "UPET 0.3.1; MACE 0.3.16; ASE 3.30", "calculation": "a look by learned potentials", "values": {"volume": 18.42}, "minus_measured": {"volume": 0.49}, "vCPU_hours": 0.34, "longest_run": "The learned potentials MACE-MPA-0, PET-OMat and PET-OMATPES, relaxation in each (36 atoms): 50 s on 4 vCPUs (AMD EPYC)", "time_is_shared_with": ["PET-OMATPES", "PET-OMat"]}, {"method": "PET-OMat (a learned potential that was trained on PBE), at its own relaxed structure and not DFT's", "program": "UPET 0.3.1; MACE 0.3.16; ASE 3.30", "calculation": "a look by learned potentials", "values": {"volume": 18.37}, "minus_measured": {"volume": 0.44}, "vCPU_hours": 0.34, "longest_run": "The learned potentials MACE-MPA-0, PET-OMat and PET-OMATPES, relaxation in each (36 atoms): 50 s on 4 vCPUs (AMD EPYC)", "time_is_shared_with": ["PET-OMATPES", "MACE-MPA-0"]}, {"method": "PET-OMATPES (a learned potential that was trained on r²SCAN), at its own relaxed structure and not DFT's", "program": "UPET 0.3.1; MACE 0.3.16; ASE 3.30", "calculation": "a look by learned potentials", "values": {"volume": 18.09}, "minus_measured": {"volume": 0.16}, "vCPU_hours": 0.34, "longest_run": "The learned potentials MACE-MPA-0, PET-OMat and PET-OMATPES, relaxation in each (36 atoms): 50 s on 4 vCPUs (AMD EPYC)", "time_is_shared_with": ["PET-OMat", "MACE-MPA-0"]}], "the local density approximation": [{"method": "LDA", "program": "our DFT code", "values": {"volume": 17.3, "a": 7.46}, "minus_measured": {"volume": -0.63, "a": -0.09}, "volume_above_measured_percent": -3.5, "magnetic_order": "ferromagnetic", "vCPU_hours": 0.22, "longest_run": "Our DFT code, LDA single point (12 atoms, 216 k-points, spin-polarised, light settings): 25 s on 4 vCPUs (AMD EPYC)"}], "GGAs": [{"method": "AM05", "program": "VASP 6.6.1", "values": {"volume": 17.58, "a": 7.501}, "minus_measured": {"volume": -0.35, "a": -0.049}, "volume_above_measured_percent": -2.0, "magnetic_order": "ferromagnetic, undecided"}, {"method": "BLYP", "program": "our DFT code", "values": {"volume": 19.25, "a": 7.731}, "minus_measured": {"volume": 1.32, "a": 0.181}, "volume_above_measured_percent": 7.4, "magnetic_order": "ferromagnetic, undecided", "vCPU_hours": 0.36, "longest_run": "Our DFT code, BLYP single point (12 atoms, 216 k-points, spin-polarised, light settings): 46 s on 4 vCPUs (AMD EPYC)"}, {"method": "PBE", "program": "VASP 6.6.1", "values": {"volume": 18.37, "a": 7.61}, "minus_measured": {"volume": 0.44, "a": 0.06}, "volume_above_measured_percent": 2.4, "magnetic_order": "ferromagnetic, undecided"}, {"method": "PBE", "program": "our DFT code", "values": {"volume": 18.35, "a": 7.608}, "minus_measured": {"volume": 0.42, "a": 0.058}, "volume_above_measured_percent": 2.3, "magnetic_order": "ferromagnetic", "vCPU_hours": 0.52, "longest_run": "Our DFT code, PBE single point (12 atoms, 512 k-points, spin-polarised): 55 s on 16 vCPUs (Intel Xeon)"}, {"method": "PBEsol", "program": "our DFT code", "values": {"volume": 17.67, "a": 7.512}, "minus_measured": {"volume": -0.26, "a": -0.038}, "volume_above_measured_percent": -1.5, "magnetic_order": "ferromagnetic", "vCPU_hours": 0.21, "longest_run": "Our DFT code, PBEsol single point (12 atoms, 216 k-points, spin-polarised, light settings): 27 s on 4 vCPUs (AMD EPYC)"}, {"method": "PBEsol", "program": "VASP 6.6.1", "values": {"volume": 17.66, "a": 7.512}, "minus_measured": {"volume": -0.27, "a": -0.038}, "volume_above_measured_percent": -1.5, "magnetic_order": "ferromagnetic"}, {"method": "revPBE", "program": "our DFT code", "values": {"volume": 18.58, "a": 7.64}, "minus_measured": {"volume": 0.65, "a": 0.09}, "volume_above_measured_percent": 3.6, "magnetic_order": "ferromagnetic", "vCPU_hours": 0.27, "longest_run": "Our DFT code, revPBE single point (12 atoms, 216 k-points, spin-polarised, light settings): 40 s on 4 vCPUs (AMD EPYC)"}, {"method": "RPBE", "program": "our DFT code", "values": {"volume": 18.68, "a": 7.653}, "minus_measured": {"volume": 0.75, "a": 0.103}, "volume_above_measured_percent": 4.1, "magnetic_order": "ferromagnetic", "vCPU_hours": 0.47, "longest_run": "Our DFT code, RPBE single point (12 atoms, 512 k-points, spin-polarised): 48 s on 16 vCPUs (AMD EPYC)"}], "GGAs with dispersion forces": [{"method": "BEEF-vdW", "program": "VASP 6.6.1", "values": {"volume": 18.6, "a": 7.642}, "minus_measured": {"volume": 0.67, "a": 0.092}, "volume_above_measured_percent": 3.7, "magnetic_order": "ferromagnetic, undecided"}, {"method": "optB86b-vdW", "program": "VASP 6.6.1", "values": {"volume": 18.02, "a": 7.562}, "minus_measured": {"volume": 0.09, "a": 0.012}, "volume_above_measured_percent": 0.5, "magnetic_order": "ferromagnetic, undecided"}, {"method": "optB88-vdW", "program": "VASP 6.6.1", "values": {"volume": 18.36, "a": 7.61}, "minus_measured": {"volume": 0.43, "a": 0.06}, "volume_above_measured_percent": 2.4, "magnetic_order": "ferromagnetic, undecided"}, {"method": "PBE+D3", "program": "our DFT code", "values": {"volume": 17.8, "a": 7.531}, "minus_measured": {"volume": -0.13, "a": -0.019}, "volume_above_measured_percent": -0.7, "magnetic_order": "ferromagnetic", "vCPU_hours": 0.37, "longest_run": "Our DFT code, PBE+D3 single point (12 atoms, 216 k-points, spin-polarised, light settings): 49 s on 4 vCPUs (AMD EPYC)"}, {"method": "rev-vdW-DF2", "program": "VASP 6.6.1", "values": {"volume": 18.06, "a": 7.569}, "minus_measured": {"volume": 0.13, "a": 0.019}, "volume_above_measured_percent": 0.7, "magnetic_order": "ferromagnetic, undecided"}, {"method": "revPBE+D3", "program": "our DFT code", "values": {"volume": 17.57, "a": 7.499}, "minus_measured": {"volume": -0.36, "a": -0.051}, "volume_above_measured_percent": -2.0, "magnetic_order": "ferromagnetic", "vCPU_hours": 0.34, "longest_run": "Our DFT code, revPBE+D3 single point (12 atoms, 216 k-points, spin-polarised, light settings): 51 s on 4 vCPUs (AMD EPYC)"}, {"method": "rVV10", "program": "VASP 6.6.1", "values": {"volume": 18.87, "a": 7.679}, "minus_measured": {"volume": 0.94, "a": 0.129}, "volume_above_measured_percent": 5.2, "magnetic_order": "ferromagnetic"}, {"method": "vdW-DF-cx", "program": "VASP 6.6.1", "values": {"volume": 17.77, "a": 7.528}, "minus_measured": {"volume": -0.16, "a": -0.022}, "volume_above_measured_percent": -0.9, "magnetic_order": "ferromagnetic, undecided"}, {"method": "vdW-DF2", "program": "VASP 6.6.1", "values": {"volume": 19.91, "a": 7.819}, "minus_measured": {"volume": 1.98, "a": 0.269}, "volume_above_measured_percent": 11.1, "magnetic_order": "ferromagnetic, undecided"}, {"method": "vdW-DF3-opt2", "program": "VASP 6.6.1", "values": {"volume": 18.0, "a": 7.56}, "minus_measured": {"volume": 0.07, "a": 0.01}, "volume_above_measured_percent": 0.4, "magnetic_order": "ferromagnetic, undecided"}], "meta-GGAs": [{"method": "LAK", "program": "VASP 6.6.1", "values": {"volume": 18.62, "a": 7.645}, "minus_measured": {"volume": 0.69, "a": 0.095}, "volume_above_measured_percent": 3.8, "magnetic_order": "ferromagnetic"}, {"method": "r²SCAN", "program": "our DFT code", "values": {"volume": 18.04, "a": 7.565}, "minus_measured": {"volume": 0.11, "a": 0.015}, "volume_above_measured_percent": 0.6, "magnetic_order": "ferromagnetic", "vCPU_hours": 0.79, "longest_run": "Our DFT code, r²SCAN single point (24 atoms, 108 k-points, spin-polarised, light settings): 85 s on 16 vCPUs (Intel Xeon)"}, {"method": "r²SCAN", "program": "VASP 6.6.1", "values": {"volume": 18.04, "a": 7.565}, "minus_measured": {"volume": 0.11, "a": 0.015}, "volume_above_measured_percent": 0.6, "magnetic_order": "ferromagnetic"}, {"method": "r²SCAN", "program": "ABINIT 10.8.3", "values": {"volume": 18.14, "a": 7.58}, "minus_measured": {"volume": 0.21, "a": 0.03}, "volume_above_measured_percent": 1.2, "magnetic_order": "ferromagnetic"}, {"method": "r²SCAN+D3", "program": "our DFT code", "values": {"volume": 17.8, "a": 7.532}, "minus_measured": {"volume": -0.13, "a": -0.018}, "volume_above_measured_percent": -0.7, "magnetic_order": "ferromagnetic", "vCPU_hours": 0.56, "longest_run": "Our DFT code, r²SCAN+D3 single point (12 atoms, 216 k-points, spin-polarised, light settings): 46 s on 16 vCPUs (Intel Xeon)"}, {"method": "r²SCAN+D4", "program": "our DFT code", "values": {"volume": 17.88, "a": 7.543}, "minus_measured": {"volume": -0.05, "a": -0.007}, "volume_above_measured_percent": -0.3, "magnetic_order": "ferromagnetic", "vCPU_hours": 0.49, "longest_run": "Our DFT code, r²SCAN+D4 single point (12 atoms, 256 k-points, spin-polarised, light settings): 47 s on 4 vCPUs (AMD EPYC)"}, {"method": "r²SCAN+rVV10", "program": "our DFT code", "values": {"volume": 17.84, "a": 7.538}, "minus_measured": {"volume": -0.09, "a": -0.012}, "volume_above_measured_percent": -0.5, "magnetic_order": "ferromagnetic", "vCPU_hours": 0.52, "longest_run": "Our DFT code, r²SCAN+rVV10 single point (24 atoms, 108 k-points, spin-polarised, light settings): 32 s on 16 vCPUs (Intel Xeon)"}], "hybrid functionals": [{"method": "B3LYP", "program": "our DFT code", "values": {"volume": 18.72, "a": 7.659}, "minus_measured": {"volume": 0.79, "a": 0.109}, "volume_above_measured_percent": 4.4, "magnetic_order": "ferromagnetic, undecided", "vCPU_hours": 6.9, "longest_run": "Our DFT code, B3LYP relaxation (12 atoms, 64 k-points, spin-polarised, 5 steps): 13 min on 16 vCPUs (Intel Xeon)"}, {"method": "HSE06", "program": "our DFT code", "values": {"volume": 17.93, "a": 7.549}, "minus_measured": {"volume": 0.0, "a": -0.001}, "volume_above_measured_percent": 0.0, "magnetic_order": "ferromagnetic, undecided", "vCPU_hours": 7.6, "longest_run": "Our DFT code, HSE06 relaxation (12 atoms, 64 k-points, spin-polarised, 4 steps): 13 min on 16 vCPUs (Intel Xeon)"}, {"method": "HSE06+D3", "program": "our DFT code", "values": {"volume": 17.21, "a": 7.448}, "minus_measured": {"volume": -0.72, "a": -0.102}, "volume_above_measured_percent": -4.0, "magnetic_order": "ferromagnetic, undecided", "vCPU_hours": 12, "longest_run": "Our DFT code, HSE06+D3 relaxation (12 atoms, 64 k-points, spin-polarised, 5 steps): 28 min on 16 vCPUs (Intel Xeon)"}, {"method": "HSEsol", "program": "our DFT code", "values": {"volume": 17.53, "a": 7.493}, "minus_measured": {"volume": -0.4, "a": -0.057}, "volume_above_measured_percent": -2.3, "magnetic_order": "ferromagnetic, undecided", "vCPU_hours": 7.9, "longest_run": "Our DFT code, HSEsol relaxation (12 atoms, 64 k-points, spin-polarised, 5 steps): 14 min on 16 vCPUs (Intel Xeon)"}, {"method": "PBE0", "program": "our DFT code", "values": {"volume": 17.94, "a": 7.552}, "minus_measured": {"volume": 0.01, "a": 0.002}, "volume_above_measured_percent": 0.1, "magnetic_order": "ferromagnetic, undecided", "vCPU_hours": 7.6, "longest_run": "Our DFT code, PBE0 relaxation (12 atoms, 64 k-points, spin-polarised, 4 steps): 12 min on 16 vCPUs (Intel Xeon)"}, {"method": "r²SCAN0", "program": "our DFT code", "values": {"volume": 17.79, "a": 7.53}, "minus_measured": {"volume": -0.14, "a": -0.02}, "volume_above_measured_percent": -0.8, "magnetic_order": "ferromagnetic, undecided", "vCPU_hours": 10, "longest_run": "Our DFT code, r²SCAN0 relaxation (12 atoms, 64 k-points, spin-polarised, 5 steps): 19 min on 16 vCPUs (Intel Xeon)"}, {"method": "r²SCANh", "program": "our DFT code", "values": {"volume": 17.95, "a": 7.552}, "minus_measured": {"volume": 0.02, "a": 0.002}, "volume_above_measured_percent": 0.1, "magnetic_order": "ferromagnetic, undecided", "vCPU_hours": 4.6, "longest_run": "Our DFT code, r²SCANh relaxation (12 atoms, 64 k-points, spin-polarised, 4 steps): 6.8 min on 16 vCPUs (AMD EPYC)"}]}, "without_a_value": [{"methods": ["SCAN in VASP"], "why": "Our set-up doesn't run it."}, {"methods": ["revTPSS in VASP"], "why": "Our set-up doesn't run it."}, {"methods": ["MS2 in VASP"], "why": "Our set-up doesn't run it."}, {"methods": ["r²SCAN-L in VASP"], "why": "Our set-up doesn't run it."}, {"methods": ["OFR2 in VASP"], "why": "Our set-up doesn't run it."}]}